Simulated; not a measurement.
{"formula": "LiF", "space_group": "Fm-3m", "property": "stiffness", "units": {"bulk modulus": "GPa", "isotropic shear modulus": "GPa", "elastic constant C₁₁": "GPa", "elastic constant C₁₂": "GPa", "elastic constant C₄₄": "GPa", "hardness": "GPa"}, "notes": ["Crystals usually soften as they warm, so a modulus that is measured at room temperature tends to lie below the true one at 0 K.", "A hardness depends on the load, and on the sample's defects and grain size.", "The starting structure is a measured one from the Crystallography Open Database, with 2 atoms in the primitive cell.", "A method without structure_from relaxed the crystal itself. Its time sums all of its runs on this crystal, with any search of magnetic orders. A method with structure_from starts from that ground state, whose runs its time leaves out, and so does one with relaxed_again_from, which then relaxes the crystal by its own method. Runs on elements and free atoms, which many crystals share, are mostly left out too. Machines differ, so like runs' times can differ severalfold. K-points are counted before symmetry."], "measured": [{"quantity": "bulk modulus", "value": 70.4, "conditions": "at 298 K, by ultrasonic pulse superposition, on a single crystal", "source": "Jones, thesis, 1976"}, {"quantity": "isotropic shear modulus", "value": 49.1, "conditions": "at 298 K, from the elastic constants, on a single crystal", "source": "Jones, thesis, 1976"}, {"quantity": "isotropic Poisson's ratio", "value": 0.216, "source": "quoted by Toher et al., arXiv:1611.05714, 2016"}, {"quantity": "elastic constant C₁₁", "value": 114.4, "conditions": "at 298 K, by ultrasonic pulse superposition, on a single crystal", "source": "Jones, thesis, 1976"}, {"quantity": "elastic constant C₁₂", "value": 44.3, "source": "quoted by Yazar et al., Turkish Journal of Physics, 2001"}, {"quantity": "elastic constant C₄₄", "value": 63.9, "conditions": "at 298 K, by ultrasonic pulse superposition, on a single crystal", "source": "Jones, thesis, 1976"}, {"quantity": "hardness", "value": 1, "source": "Combes et al., Journal of the Optical Society of America, 1951"}], "calculated": {"learned potentials": [{"method": "PET-MAD, Reuss's bound at 300 K, on a structure that the potential relaxed and DFT didn't", "program": "the learned potential PET-MAD", "relaxed_again_from": "r²SCAN", "calculation": "quasi-harmonic phonons in a learned potential", "values": {"bulk modulus": 59.8}, "details": {"bulk modulus": "and 70.5 at 0 K without vibrations"}, "minus_measured": {"bulk modulus": -10.6}, "vCPU_hours": 0.06, "longest_run": "The learned potential PET-MAD, relaxation, and quasi-harmonic phonons in supercells (2-atom unit cell): 38 s on 4 vCPUs (Intel Xeon)"}, {"method": "PET-OMat, Reuss's bound at 300 K, on a structure that the potential relaxed and DFT didn't", "program": "the learned potential PET-OMat", "relaxed_again_from": "r²SCAN", "calculation": "quasi-harmonic phonons in a learned potential", "values": {"bulk modulus": 58.0}, "details": {"bulk modulus": "and 65.0 at 0 K without vibrations"}, "minus_measured": {"bulk modulus": -12.4}, "vCPU_hours": 0.04, "longest_run": "The learned potential PET-OMat, relaxation, and quasi-harmonic phonons in supercells (2-atom unit cell): 29 s on 4 vCPUs (Intel Xeon)"}], "the local density approximation": [{"method": "LDA", "program": "our DFT code", "structure_from": "LDA", "calculation": "small strains", "values": {"bulk modulus": 86.9, "isotropic shear modulus": 62.3, "isotropic Poisson's ratio": 0.211, "elastic constant C₁₁": 159, "elastic constant C₁₂": 51.0, "elastic constant C₄₄": 68.7}, "minus_measured": {"bulk modulus": 16.5, "isotropic shear modulus": 13.2, "isotropic Poisson's ratio": -0.005, "elastic constant C₁₁": 45, "elastic constant C₁₂": 6.7, "elastic constant C₄₄": 4.8}, "vCPU_hours": 0.0033, "longest_run": "Our DFT code, LDA relaxation in a fixed cell for the elastic constants (2 atoms, 11×11×11 k-mesh, 1 step): 2 s on 4 vCPUs (Intel Xeon)"}], "GGAs": [{"method": "AM05", "program": "VASP 6.6.1", "structure_from": "AM05", "calculation": "small strains", "values": {"bulk modulus": 67.2, "isotropic shear modulus": 48.7, "isotropic Poisson's ratio": 0.208, "elastic constant C₁₁": 114, "elastic constant C₁₂": 43.5, "elastic constant C₄₄": 60.3}, "minus_measured": {"bulk modulus": -3.2, "isotropic shear modulus": -0.4, "isotropic Poisson's ratio": -0.008, "elastic constant C₁₁": 0, "elastic constant C₁₂": -0.8, "elastic constant C₄₄": -3.6}}, {"method": "BLYP", "program": "our DFT code", "structure_from": "BLYP", "calculation": "small strains", "values": {"bulk modulus": 66.3, "isotropic shear modulus": 43.5, "isotropic Poisson's ratio": 0.231, "elastic constant C₁₁": 102, "elastic constant C₁₂": 48.7, "elastic constant C₄₄": 60.7}, "minus_measured": {"bulk modulus": -4.1, "isotropic shear modulus": -5.6, "isotropic Poisson's ratio": 0.015, "elastic constant C₁₁": -12, "elastic constant C₁₂": 4.4, "elastic constant C₄₄": -3.2}, "vCPU_hours": 0.0022, "longest_run": "Our DFT code, BLYP relaxation in a fixed cell for the elastic constants (2 atoms, 10×10×10 k-mesh, 1 step): 1 s on 4 vCPUs (Intel Xeon)"}, {"method": "PBE", "program": "our DFT code", "structure_from": "PBE", "calculation": "small strains", "values": {"bulk modulus": 67.2, "isotropic shear modulus": 46.2, "isotropic Poisson's ratio": 0.221, "elastic constant C₁₁": 108, "elastic constant C₁₂": 46.5, "elastic constant C₄₄": 60.3}, "minus_measured": {"bulk modulus": -3.2, "isotropic shear modulus": -2.9, "isotropic Poisson's ratio": 0.005, "elastic constant C₁₁": -6, "elastic constant C₁₂": 2.2, "elastic constant C₄₄": -3.6}, "vCPU_hours": 0.0067, "longest_run": "Our DFT code, PBE relaxation in a fixed cell for the elastic constants (2 atoms, 10×10×10 k-mesh, 1 step): 3 s on 4 vCPUs (Intel Xeon)"}, {"method": "PBEsol", "program": "our DFT code", "structure_from": "PBEsol", "calculation": "small strains", "values": {"bulk modulus": 72.2, "isotropic shear modulus": 52.0, "isotropic Poisson's ratio": 0.209, "elastic constant C₁₁": 126, "elastic constant C₁₂": 45.4, "elastic constant C₄₄": 61.9}, "minus_measured": {"bulk modulus": 1.8, "isotropic shear modulus": 2.9, "isotropic Poisson's ratio": -0.007, "elastic constant C₁₁": 12, "elastic constant C₁₂": 1.1, "elastic constant C₄₄": -2.0}, "vCPU_hours": 0.0067, "longest_run": "Our DFT code, PBEsol relaxation in a fixed cell for the elastic constants (2 atoms, 10×10×10 k-mesh, 1 step): 3 s on 4 vCPUs (Intel Xeon)"}, {"method": "PBEsol, Reuss's bound at 300 K, on the crystal relaxed again in that", "program": "Our DFT code; the learned potential PET-OMAD; the learned potential PET-MAD; the learned potential PET-OMat", "relaxed_again_from": "r²SCAN", "calculation": "quasi-harmonic phonons", "notes": ["Learned potentials only chose its wavevectors and screened its stability."], "values": {"bulk modulus": 61.2}, "details": {"bulk modulus": "and 71.9 at 0 K without vibrations"}, "minus_measured": {"bulk modulus": -9.2}, "vCPU_hours": 0.14, "longest_run": "Our DFT code, PBEsol single point (8 atoms, 128 k-points): 13 s on 4 vCPUs (Intel Xeon)"}, {"method": "revPBE", "program": "our DFT code", "structure_from": "revPBE", "calculation": "small strains", "values": {"bulk modulus": 58.5, "isotropic shear modulus": 39.5, "isotropic Poisson's ratio": 0.224, "elastic constant C₁₁": 89.4, "elastic constant C₁₂": 43.1, "elastic constant C₄₄": 56.6}, "minus_measured": {"bulk modulus": -11.9, "isotropic shear modulus": -9.6, "isotropic Poisson's ratio": 0.008, "elastic constant C₁₁": -25.0, "elastic constant C₁₂": -1.2, "elastic constant C₄₄": -7.3}, "vCPU_hours": 0.0033, "longest_run": "Our DFT code, revPBE relaxation in a fixed cell for the elastic constants (2 atoms, 10×10×10 k-mesh, 1 step): 2 s on 4 vCPUs (Intel Xeon)"}, {"method": "RPBE", "program": "our DFT code", "structure_from": "RPBE", "calculation": "small strains", "values": {"bulk modulus": 58.3, "isotropic shear modulus": 38.6, "isotropic Poisson's ratio": 0.229, "elastic constant C₁₁": 87.5, "elastic constant C₁₂": 43.7, "elastic constant C₄₄": 56.4}, "minus_measured": {"bulk modulus": -12.1, "isotropic shear modulus": -10.5, "isotropic Poisson's ratio": 0.013, "elastic constant C₁₁": -26.9, "elastic constant C₁₂": -0.6, "elastic constant C₄₄": -7.5}, "vCPU_hours": 0.0022, "longest_run": "Our DFT code, RPBE relaxation in a fixed cell for the elastic constants (2 atoms, 10×10×10 k-mesh, 1 step): 1 s on 4 vCPUs (Intel Xeon)"}], "GGAs with dispersion forces": [{"method": "BEEF-vdW", "program": "VASP 6.6.1", "structure_from": "BEEF-vdW", "calculation": "small strains", "values": {"bulk modulus": 64.2, "isotropic shear modulus": 45.7, "isotropic Poisson's ratio": 0.212, "elastic constant C₁₁": 102, "elastic constant C₁₂": 45.2, "elastic constant C₄₄": 62.8}, "minus_measured": {"bulk modulus": -6.2, "isotropic shear modulus": -3.4, "isotropic Poisson's ratio": -0.004, "elastic constant C₁₁": -12, "elastic constant C₁₂": 0.9, "elastic constant C₄₄": -1.1}}, {"method": "optB86b-vdW", "program": "VASP 6.6.1", "structure_from": "optB86b-vdW", "calculation": "small strains", "values": {"bulk modulus": 70.5, "isotropic shear modulus": 53.2, "isotropic Poisson's ratio": 0.198, "elastic constant C₁₁": 126, "elastic constant C₁₂": 42.6, "elastic constant C₄₄": 62.6}, "minus_measured": {"bulk modulus": 0.1, "isotropic shear modulus": 4.1, "isotropic Poisson's ratio": -0.018, "elastic constant C₁₁": 12, "elastic constant C₁₂": -1.7, "elastic constant C₄₄": -1.3}}, {"method": "optB88-vdW", "program": "VASP 6.6.1", "structure_from": "optB88-vdW", "calculation": "small strains", "values": {"bulk modulus": 72.3, "isotropic shear modulus": 53.3, "isotropic Poisson's ratio": 0.204, "elastic constant C₁₁": 127, "elastic constant C₁₂": 44.9, "elastic constant C₄₄": 63.5}, "minus_measured": {"bulk modulus": 1.9, "isotropic shear modulus": 4.2, "isotropic Poisson's ratio": -0.012, "elastic constant C₁₁": 13, "elastic constant C₁₂": 0.6, "elastic constant C₄₄": -0.4}}, {"method": "PBE+D3", "program": "our DFT code", "structure_from": "PBE+D3", "calculation": "small strains", "values": {"bulk modulus": 74.7, "isotropic shear modulus": 54.6, "isotropic Poisson's ratio": 0.206, "elastic constant C₁₁": 132, "elastic constant C₁₂": 46.0, "elastic constant C₄₄": 64.1}, "minus_measured": {"bulk modulus": 4.3, "isotropic shear modulus": 5.5, "isotropic Poisson's ratio": -0.01, "elastic constant C₁₁": 18, "elastic constant C₁₂": 1.7, "elastic constant C₄₄": 0.2}, "vCPU_hours": 0.0067, "longest_run": "Our DFT code, PBE+D3 relaxation in a fixed cell for the elastic constants (2 atoms, 10×10×10 k-mesh, 1 step): 4 s on 4 vCPUs (Intel Xeon)"}, {"method": "rev-vdW-DF2", "program": "VASP 6.6.1", "structure_from": "rev-vdW-DF2", "calculation": "small strains", "values": {"bulk modulus": 70.3, "isotropic shear modulus": 51.9, "isotropic Poisson's ratio": 0.204, "elastic constant C₁₁": 123, "elastic constant C₁₂": 44.0, "elastic constant C₄₄": 62.3}, "minus_measured": {"bulk modulus": -0.1, "isotropic shear modulus": 2.8, "isotropic Poisson's ratio": -0.012, "elastic constant C₁₁": 9, "elastic constant C₁₂": -0.3, "elastic constant C₄₄": -1.6}}, {"method": "revPBE+D3", "program": "our DFT code", "structure_from": "revPBE+D3", "calculation": "small strains", "values": {"bulk modulus": 72.0, "isotropic shear modulus": 55.9, "isotropic Poisson's ratio": 0.192, "elastic constant C₁₁": 133, "elastic constant C₁₂": 41.3, "elastic constant C₄₄": 63.6}, "minus_measured": {"bulk modulus": 1.6, "isotropic shear modulus": 6.8, "isotropic Poisson's ratio": -0.024, "elastic constant C₁₁": 19, "elastic constant C₁₂": -3.0, "elastic constant C₄₄": -0.3}, "vCPU_hours": 0.0033, "longest_run": "Our DFT code, revPBE+D3 relaxation in a fixed cell for the elastic constants (2 atoms, 10×10×10 k-mesh, 1 step): 2 s on 4 vCPUs (Intel Xeon)"}, {"method": "rVV10", "program": "VASP 6.6.1", "structure_from": "rVV10", "calculation": "small strains", "values": {"bulk modulus": 73.7, "isotropic shear modulus": 51.4, "isotropic Poisson's ratio": 0.217, "elastic constant C₁₁": 126, "elastic constant C₁₂": 47.8, "elastic constant C₄₄": 62.1}, "minus_measured": {"bulk modulus": 3.3, "isotropic shear modulus": 2.3, "isotropic Poisson's ratio": 0.001, "elastic constant C₁₁": 12, "elastic constant C₁₂": 3.5, "elastic constant C₄₄": -1.8}}, {"method": "vdW-DF-cx", "program": "VASP 6.6.1", "structure_from": "vdW-DF-cx", "calculation": "small strains", "values": {"bulk modulus": 68.3, "isotropic shear modulus": 52.6, "isotropic Poisson's ratio": 0.194, "elastic constant C₁₁": 125, "elastic constant C₁₂": 39.8, "elastic constant C₄₄": 60.3}, "minus_measured": {"bulk modulus": -2.1, "isotropic shear modulus": 3.5, "isotropic Poisson's ratio": -0.022, "elastic constant C₁₁": 11, "elastic constant C₁₂": -4.5, "elastic constant C₄₄": -3.6}}, {"method": "vdW-DF2", "program": "VASP 6.6.1", "structure_from": "vdW-DF2", "calculation": "small strains", "values": {"bulk modulus": 68.8, "isotropic shear modulus": 47.5, "isotropic Poisson's ratio": 0.219, "elastic constant C₁₁": 111, "elastic constant C₁₂": 47.8, "elastic constant C₄₄": 62.6}, "minus_measured": {"bulk modulus": -1.6, "isotropic shear modulus": -1.6, "isotropic Poisson's ratio": 0.003, "elastic constant C₁₁": -3, "elastic constant C₁₂": 3.5, "elastic constant C₄₄": -1.3}}, {"method": "vdW-DF3-opt2", "program": "VASP 6.6.1", "structure_from": "vdW-DF3-opt2", "calculation": "small strains", "values": {"bulk modulus": 73.1, "isotropic shear modulus": 53.8, "isotropic Poisson's ratio": 0.204, "elastic constant C₁₁": 129, "elastic constant C₁₂": 45.1, "elastic constant C₄₄": 63.5}, "minus_measured": {"bulk modulus": 2.7, "isotropic shear modulus": 4.7, "isotropic Poisson's ratio": -0.012, "elastic constant C₁₁": 15, "elastic constant C₁₂": 0.8, "elastic constant C₄₄": -0.4}}], "meta-GGAs": [{"method": "LAK", "program": "VASP 6.6.1", "relaxed_again_from": "LAK", "calculation": "small strains", "values": {"bulk modulus": 78.1, "isotropic shear modulus": 56.6, "isotropic Poisson's ratio": 0.208, "elastic constant C₁₁": 137, "elastic constant C₁₂": 48.8, "elastic constant C₄₄": 67.2}, "minus_measured": {"bulk modulus": 7.7, "isotropic shear modulus": 7.5, "isotropic Poisson's ratio": -0.008, "elastic constant C₁₁": 23, "elastic constant C₁₂": 4.5, "elastic constant C₄₄": 3.3}, "notes_on_the_results": {"notes": ["VASP left the PAW compensation charge out of the functional (LNOAUGXC), except in each run's rough start in PBEsol.", "The strained cells have a finer grid for the orbitals than the relaxation had (PREC = Accurate)."]}}, {"method": "MS2", "program": "VASP 6.6.1", "structure_from": "MS2", "calculation": "small strains", "values": {"bulk modulus": 77.8, "isotropic shear modulus": 55.2, "isotropic Poisson's ratio": 0.213, "elastic constant C₁₁": 134, "elastic constant C₁₂": 49.6, "elastic constant C₄₄": 65.9}, "minus_measured": {"bulk modulus": 7.4, "isotropic shear modulus": 6.1, "isotropic Poisson's ratio": -0.003, "elastic constant C₁₁": 20, "elastic constant C₁₂": 5.3, "elastic constant C₄₄": 2.0}}, {"method": "r²SCAN", "program": "our DFT code", "structure_from": "r²SCAN", "calculation": "small strains", "values": {"bulk modulus": 77.6, "isotropic shear modulus": 57.8, "isotropic Poisson's ratio": 0.202, "elastic constant C₁₁": 139, "elastic constant C₁₂": 46.9, "elastic constant C₄₄": 67.3}, "minus_measured": {"bulk modulus": 7.2, "isotropic shear modulus": 8.7, "isotropic Poisson's ratio": -0.014, "elastic constant C₁₁": 25, "elastic constant C₁₂": 2.6, "elastic constant C₄₄": 3.4}, "vCPU_hours": 0.0067, "longest_run": "Our DFT code, r²SCAN relaxation in a fixed cell for the elastic constants (2 atoms, 10×10×10 k-mesh, 1 step): 4 s on 4 vCPUs (Intel Xeon)"}, {"method": "r²SCAN", "program": "VASP 6.6.1", "relaxed_again_from": "r²SCAN", "calculation": "small strains", "values": {"bulk modulus": 78.0, "isotropic shear modulus": 57.9, "isotropic Poisson's ratio": 0.203, "elastic constant C₁₁": 140, "elastic constant C₁₂": 47.2, "elastic constant C₄₄": 67.3}, "minus_measured": {"bulk modulus": 7.6, "isotropic shear modulus": 8.8, "isotropic Poisson's ratio": -0.013, "elastic constant C₁₁": 26, "elastic constant C₁₂": 2.9, "elastic constant C₄₄": 3.4}, "notes_on_the_results": {"notes": ["VASP left the PAW compensation charge out of the functional (LNOAUGXC), except in each run's rough start in PBEsol.", "The strained cells have a finer grid for the orbitals than the relaxation had (PREC = Accurate)."]}}, {"method": "r²SCAN+D3", "program": "our DFT code", "structure_from": "r²SCAN+D3", "calculation": "small strains", "values": {"bulk modulus": 81.8, "isotropic shear modulus": 62.2, "isotropic Poisson's ratio": 0.197, "elastic constant C₁₁": 152, "elastic constant C₁₂": 46.6, "elastic constant C₄₄": 69.4}, "minus_measured": {"bulk modulus": 11.4, "isotropic shear modulus": 13.1, "isotropic Poisson's ratio": -0.019, "elastic constant C₁₁": 38, "elastic constant C₁₂": 2.3, "elastic constant C₄₄": 5.5}, "vCPU_hours": 0.014, "longest_run": "Our DFT code, r²SCAN+D3 relaxation in a fixed cell for the elastic constants (2 atoms, 11×11×11 k-mesh, 1 step): 7 s on 4 vCPUs (Intel Xeon)"}, {"method": "r²SCAN+D4", "program": "our DFT code", "structure_from": "r²SCAN+D4", "calculation": "small strains", "values": {"bulk modulus": 78.8, "isotropic shear modulus": 59.1, "isotropic Poisson's ratio": 0.2, "elastic constant C₁₁": 143, "elastic constant C₁₂": 46.8, "elastic constant C₄₄": 68.0}, "minus_measured": {"bulk modulus": 8.4, "isotropic shear modulus": 10.0, "isotropic Poisson's ratio": -0.016, "elastic constant C₁₁": 29, "elastic constant C₁₂": 2.5, "elastic constant C₄₄": 4.1}, "vCPU_hours": 0.01, "longest_run": "Our DFT code, r²SCAN+D4 relaxation in a fixed cell for the elastic constants (2 atoms, 10×10×10 k-mesh, 1 step): 3 s on 4 vCPUs (Intel Xeon)"}, {"method": "r²SCAN+rVV10", "program": "our DFT code", "structure_from": "r²SCAN+rVV10", "calculation": "small strains", "values": {"bulk modulus": 80.2, "isotropic shear modulus": 60.2, "isotropic Poisson's ratio": 0.2, "elastic constant C₁₁": 147, "elastic constant C₁₂": 46.9, "elastic constant C₄₄": 68.2}, "minus_measured": {"bulk modulus": 9.8, "isotropic shear modulus": 11.1, "isotropic Poisson's ratio": -0.016, "elastic constant C₁₁": 33, "elastic constant C₁₂": 2.6, "elastic constant C₄₄": 4.3}, "vCPU_hours": 0.0067, "longest_run": "Our DFT code, r²SCAN+rVV10 relaxation in a fixed cell for the elastic constants (2 atoms, 10×10×10 k-mesh, 1 step): 3 s on 4 vCPUs (Intel Xeon)"}, {"method": "r²SCAN, Reuss's bound at 300 K", "program": "Our DFT code; the learned potential PET-OMAD; the learned potential PET-MAD; the learned potential PET-OMat", "structure_from": "r²SCAN", "calculation": "quasi-harmonic phonons", "notes": ["Learned potentials only chose its wavevectors and screened its stability."], "values": {"bulk modulus": 66.4}, "details": {"bulk modulus": "and 77.2 at 0 K without vibrations"}, "minus_measured": {"bulk modulus": -4.0}, "vCPU_hours": 0.24, "longest_run": "Our DFT code, r²SCAN single point (8 atoms, 160 k-points): 21 s on 4 vCPUs (Intel Xeon)"}, {"method": "SCAN", "program": "VASP 6.6.1", "relaxed_again_from": "SCAN", "calculation": "small strains", "values": {"bulk modulus": 79.5, "isotropic shear modulus": 58.9, "isotropic Poisson's ratio": 0.203, "elastic constant C₁₁": 143, "elastic constant C₁₂": 47.8, "elastic constant C₄₄": 68.1}, "minus_measured": {"bulk modulus": 9.1, "isotropic shear modulus": 9.8, "isotropic Poisson's ratio": -0.013, "elastic constant C₁₁": 29, "elastic constant C₁₂": 3.5, "elastic constant C₄₄": 4.2}, "notes_on_the_results": {"notes": ["VASP left the PAW compensation charge out of the functional (LNOAUGXC), except in each run's rough start in PBEsol.", "The strained cells have a finer grid for the orbitals than the relaxation had (PREC = Accurate)."]}}], "hybrid functionals": [{"method": "B3LYP", "program": "our DFT code", "structure_from": "B3LYP", "calculation": "small strains in a hybrid", "notes": ["Our DFT code strained the relaxed crystal in B3LYP. Its stresses are corrected for a coarse k-mesh by runs of r²SCAN."], "values": {"bulk modulus": 73.8, "isotropic shear modulus": 50.0, "isotropic Poisson's ratio": 0.224, "elastic constant C₁₁": 118, "elastic constant C₁₂": 51.9, "elastic constant C₄₄": 66.2}, "minus_measured": {"bulk modulus": 3.4, "isotropic shear modulus": 0.9, "isotropic Poisson's ratio": 0.008, "elastic constant C₁₁": 4, "elastic constant C₁₂": 7.6, "elastic constant C₄₄": 2.3}, "vCPU_hours": 0.048, "longest_run": "Our DFT code, B3LYP relaxation in a fixed cell for the elastic constants (2 atoms, 6×6×6 k-mesh, 1 step): 6 s on 16 vCPUs (AMD EPYC)"}, {"method": "HSE06", "program": "our DFT code", "structure_from": "HSE06", "calculation": "small strains in HSE06", "notes": ["Our DFT code strained the relaxed crystal in HSE06. Its stresses are corrected for a coarse k-mesh by runs of r²SCAN."], "values": {"bulk modulus": 73.8, "isotropic shear modulus": 52.3, "isotropic Poisson's ratio": 0.214, "elastic constant C₁₁": 123, "elastic constant C₁₂": 49.4, "elastic constant C₄₄": 66.2}, "minus_measured": {"bulk modulus": 3.4, "isotropic shear modulus": 3.2, "isotropic Poisson's ratio": -0.002, "elastic constant C₁₁": 9, "elastic constant C₁₂": 5.1, "elastic constant C₄₄": 2.3}, "vCPU_hours": 0.072, "longest_run": "Our DFT code, r²SCAN relaxation in a fixed cell for the elastic constants (2 atoms, 10×10×10 k-mesh, 1 step): 7 s on 4 vCPUs (Intel Xeon)"}, {"method": "HSE06+D3", "program": "our DFT code", "structure_from": "HSE06+D3", "calculation": "small strains in HSE06", "notes": ["Our DFT code strained the relaxed crystal in HSE06+D3. Its stresses are corrected for a coarse k-mesh by runs of r²SCAN+rVV10."], "values": {"bulk modulus": 83.6, "isotropic shear modulus": 62.9, "isotropic Poisson's ratio": 0.199, "elastic constant C₁₁": 153, "elastic constant C₁₂": 48.8, "elastic constant C₄₄": 71.1}, "minus_measured": {"bulk modulus": 13.2, "isotropic shear modulus": 13.8, "isotropic Poisson's ratio": -0.017, "elastic constant C₁₁": 39, "elastic constant C₁₂": 4.5, "elastic constant C₄₄": 7.2}, "vCPU_hours": 0.088, "longest_run": "Our DFT code, HSE06+D3 relaxation in a fixed cell for the elastic constants (2 atoms, 6×6×6 k-mesh, 1 step): 11 s on 16 vCPUs (Intel Xeon)"}, {"method": "HSEsol", "program": "our DFT code", "structure_from": "HSEsol", "calculation": "small strains in a hybrid", "notes": ["Our DFT code strained the relaxed crystal in HSEsol. Its stresses are corrected for a coarse k-mesh by runs of r²SCAN."], "values": {"bulk modulus": 78.5, "isotropic shear modulus": 57.3, "isotropic Poisson's ratio": 0.206, "elastic constant C₁₁": 138, "elastic constant C₁₂": 48.7, "elastic constant C₄₄": 67.6}, "minus_measured": {"bulk modulus": 8.1, "isotropic shear modulus": 8.2, "isotropic Poisson's ratio": -0.01, "elastic constant C₁₁": 24, "elastic constant C₁₂": 4.4, "elastic constant C₄₄": 3.7}, "vCPU_hours": 0.032, "longest_run": "Our DFT code, r²SCAN relaxation in a fixed cell for the elastic constants (2 atoms, 10×10×10 k-mesh, 1 step): 3 s on 4 vCPUs (AMD EPYC)"}, {"method": "PBE0", "program": "our DFT code", "structure_from": "PBE0", "calculation": "small strains in a hybrid", "notes": ["Our DFT code strained the relaxed crystal in PBE0. Its stresses are corrected for a coarse k-mesh by runs of r²SCAN."], "values": {"bulk modulus": 74.1, "isotropic shear modulus": 52.6, "isotropic Poisson's ratio": 0.213, "elastic constant C₁₁": 124, "elastic constant C₁₂": 49.2, "elastic constant C₄₄": 66.1}, "minus_measured": {"bulk modulus": 3.7, "isotropic shear modulus": 3.5, "isotropic Poisson's ratio": -0.003, "elastic constant C₁₁": 10, "elastic constant C₁₂": 4.9, "elastic constant C₄₄": 2.2}, "vCPU_hours": 0.039, "longest_run": "Our DFT code, PBE0 relaxation in a fixed cell for the elastic constants (2 atoms, 6×6×6 k-mesh, 1 step): 4 s on 16 vCPUs (AMD EPYC)"}, {"method": "r²SCAN0", "program": "our DFT code", "structure_from": "r²SCAN0", "calculation": "small strains in a hybrid", "notes": ["Our DFT code strained the relaxed crystal in r²SCAN0. Its stresses are corrected for a coarse k-mesh by runs of r²SCAN."], "values": {"bulk modulus": 81.9, "isotropic shear modulus": 61.2, "isotropic Poisson's ratio": 0.201, "elastic constant C₁₁": 147, "elastic constant C₁₂": 49.2, "elastic constant C₄₄": 70.9}, "minus_measured": {"bulk modulus": 11.5, "isotropic shear modulus": 12.1, "isotropic Poisson's ratio": -0.015, "elastic constant C₁₁": 33, "elastic constant C₁₂": 4.9, "elastic constant C₄₄": 7.0}, "vCPU_hours": 0.07, "longest_run": "Our DFT code, r²SCAN0 relaxation in a fixed cell for the elastic constants (2 atoms, 6×6×6 k-mesh, 1 step): 7 s on 16 vCPUs (AMD EPYC)"}, {"method": "r²SCANh", "program": "our DFT code", "structure_from": "r²SCANh", "calculation": "small strains in a hybrid", "notes": ["Our DFT code strained the relaxed crystal in r²SCANh. Its stresses are corrected for a coarse k-mesh by runs of r²SCAN."], "values": {"bulk modulus": 79.2, "isotropic shear modulus": 59.1, "isotropic Poisson's ratio": 0.201, "elastic constant C₁₁": 142, "elastic constant C₁₂": 47.7, "elastic constant C₄₄": 68.7}, "minus_measured": {"bulk modulus": 8.8, "isotropic shear modulus": 10.0, "isotropic Poisson's ratio": -0.015, "elastic constant C₁₁": 28, "elastic constant C₁₂": 3.4, "elastic constant C₄₄": 4.8}, "vCPU_hours": 0.039, "longest_run": "Our DFT code, r²SCANh relaxation in a fixed cell for the elastic constants (2 atoms, 6×6×6 k-mesh, 1 step): 3 s on 16 vCPUs (AMD EPYC)"}], "the RPA": [{"method": "RPA", "program": "VASP 6.6.1; our DFT code", "structure_from": "r²SCAN", "calculation": "the RPA on the bulk modulus", "uncertainty_of_the_calculation": {"bulk modulus": 5.3}, "values": {"bulk modulus": 77.7}, "minus_measured": {"bulk modulus": 7.3}}], "quantum Monte Carlo and coupled clusters": [{"method": "AFQMC, under hydrostatic pressure", "program": "Our DFT code; VASP 6.6.1", "structure_from": "r²SCAN", "calculation": "AFQMC on the volume", "qualified_as": {"bulk modulus": "in a supercell of 8 atoms, carried to the infinite crystal by the RPA"}, "uncertainty_of_the_calculation": {"bulk modulus": 8.0}, "notes": ["Our DFT code calculated the energy by auxiliary-field quantum Monte Carlo (AFQMC) at 7.18, 7.94 and 8.77 Å³ per atom, in a supercell of 8 atoms at one k-point, with a basis made from PBEsol's orbitals. VASP carried it to the infinite crystal by the random-phase approximation (RPA) on Hartree–Fock orbitals."], "values": {"bulk modulus": 70.1}, "minus_measured": {"bulk modulus": -0.3}}]}, "without_a_value": [{"methods": ["quasi-harmonic phonons in a learned potential (potential: PET-OMAD), on r²SCAN in our DFT code"], "why": "It ran, and gave no value of this that we count. Its report says: The bulk modulus, 73.8 GPa in the static crystal, changes far more steeply with that than a crystal's usually does. So the 30.8 GPa that it comes to when warm isn't counted as a result, and the coefficients, which are divided by it, are less sure."}, {"methods": ["small strains, on revTPSS in VASP"], "why": "Our set-up doesn't run it: It has no ground state to start from."}, {"methods": ["small strains, on OFR2 in VASP"], "why": "Our set-up doesn't run it: It has no ground state to start from."}]}